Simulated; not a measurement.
{"formula": "KSb", "space_group": "P2_1/c", "property": "cell", "units": {"volume": "Å³ per atom", "a": "Å", "b": "Å", "c": "Å", "β": "degrees"}, "notes": ["The measured volume is a single paper's, mostly at room temperature, and other papers' can differ from it by 1 or 2%.", "A calculated cell leaves out zero-point and thermal expansion, unless its method names them.", "The starting structure is a measured one from the Crystallography Open Database, with 16 atoms in the primitive cell.", "The measured cell has been carried to the calculated one's setting, which needn't be its paper's.", "A method without structure_from relaxed the crystal itself. Its time sums all of its runs on this crystal, with any search of magnetic orders. A method with structure_from starts from that ground state, whose runs its time leaves out, and so does one with relaxed_again_from, which then relaxes the crystal by its own method. Runs on elements and free atoms, which many crystals share, are mostly left out too. Machines differ, so like runs' times can differ severalfold. K-points are counted before symmetry."], "measured": [{"quantity": "volume", "value": 37.39, "conditions": "at an unlisted temperature", "source": "Zeitschrift für Kristallographie 155, 307, 1981; COD 8103558"}, {"quantity": "a", "value": 7.156, "conditions": "at an unlisted temperature", "source": "Zeitschrift für Kristallographie 155, 307, 1981; COD 8103558"}, {"quantity": "b", "value": 6.917, "conditions": "at an unlisted temperature", "source": "Zeitschrift für Kristallographie 155, 307, 1981; COD 8103558"}, {"quantity": "c", "value": 13.355, "conditions": "at an unlisted temperature", "source": "Zeitschrift für Kristallographie 155, 307, 1981; COD 8103558"}, {"quantity": "β", "value": 115.17, "conditions": "at an unlisted temperature", "source": "Zeitschrift für Kristallographie 155, 307, 1981; COD 8103558"}], "calculated": {"the local density approximation": [{"method": "LDA", "program": "our DFT code", "values": {"volume": 35.11, "a": 6.986, "b": 6.807, "c": 13.043, "β": 115.11}, "minus_measured": {"volume": -2.28, "a": -0.17, "b": -0.11, "c": -0.312, "β": -0.06}, "volume_above_measured_percent": -6.1, "vCPU_hours": 0.23, "longest_run": "Our DFT code, LDA single point with band energies (16 atoms, 48 k-points, bands at 17 k-points): 35 s on 4 vCPUs (Intel Xeon)"}], "GGAs": [{"method": "AM05", "program": "VASP 6.6.1", "values": {"volume": 38.53, "a": 7.211, "b": 7.01, "c": 13.427, "β": 114.73}, "minus_measured": {"volume": 1.14, "a": 0.055, "b": 0.093, "c": 0.072, "β": -0.44}, "volume_above_measured_percent": 3.0}, {"method": "BLYP", "program": "our DFT code", "values": {"volume": 42.34, "a": 7.475, "b": 7.223, "c": 13.848, "β": 115.05}, "minus_measured": {"volume": 4.95, "a": 0.319, "b": 0.306, "c": 0.493, "β": -0.12}, "volume_above_measured_percent": 13.2, "vCPU_hours": 0.23, "longest_run": "Our DFT code, BLYP single point (16 atoms, 18 k-points, spin-polarised): 34 s on 4 vCPUs (Intel Xeon)"}, {"method": "PBE", "program": "VASP 6.6.1", "values": {"volume": 39.64, "a": 7.282, "b": 7.082, "c": 13.562, "β": 114.92}, "minus_measured": {"volume": 2.25, "a": 0.126, "b": 0.165, "c": 0.207, "β": -0.25}, "volume_above_measured_percent": 6.0}, {"method": "PBE", "program": "our DFT code", "values": {"volume": 39.72, "a": 7.291, "b": 7.086, "c": 13.57, "β": 114.97}, "minus_measured": {"volume": 2.33, "a": 0.135, "b": 0.169, "c": 0.215, "β": -0.2}, "volume_above_measured_percent": 6.2, "vCPU_hours": 0.25, "longest_run": "Our DFT code, PBE single point (16 atoms, 18 k-points, spin-polarised): 36 s on 4 vCPUs (Intel Xeon)"}, {"method": "PBEsol", "program": "our DFT code", "values": {"volume": 37.36, "a": 7.133, "b": 6.948, "c": 13.306, "β": 114.97}, "minus_measured": {"volume": -0.03, "a": -0.023, "b": 0.031, "c": -0.049, "β": -0.2}, "volume_above_measured_percent": -0.1, "vCPU_hours": 0.45, "longest_run": "Our DFT code, PBEsol single point with band energies (16 atoms, 48 k-points, bands at 33 k-points): 46 s on 16 vCPUs (Intel Xeon)"}, {"method": "PBEsol", "program": "VASP 6.6.1", "values": {"volume": 37.27, "a": 7.126, "b": 6.942, "c": 13.296, "β": 114.97}, "minus_measured": {"volume": -0.12, "a": -0.03, "b": 0.025, "c": -0.059, "β": -0.2}, "volume_above_measured_percent": -0.3}, {"method": "revPBE", "program": "our DFT code", "values": {"volume": 42.06, "a": 7.429, "b": 7.217, "c": 13.807, "β": 114.61}, "minus_measured": {"volume": 4.67, "a": 0.273, "b": 0.3, "c": 0.452, "β": -0.56}, "volume_above_measured_percent": 12.5, "vCPU_hours": 0.22, "longest_run": "Our DFT code, revPBE single point (16 atoms, 18 k-points, spin-polarised): 39 s on 4 vCPUs (Intel Xeon)"}, {"method": "RPBE", "program": "our DFT code", "values": {"volume": 42.59, "a": 7.463, "b": 7.245, "c": 13.863, "β": 114.6}, "minus_measured": {"volume": 5.2, "a": 0.307, "b": 0.328, "c": 0.508, "β": -0.57}, "volume_above_measured_percent": 13.9, "vCPU_hours": 0.26, "longest_run": "Our DFT code, RPBE single point (16 atoms, 18 k-points, spin-polarised): 38 s on 4 vCPUs (Intel Xeon)"}], "GGAs with dispersion forces": [{"method": "BEEF-vdW", "program": "VASP 6.6.1", "values": {"volume": 40.69, "a": 7.366, "b": 7.123, "c": 13.719, "β": 115.25}, "minus_measured": {"volume": 3.3, "a": 0.21, "b": 0.206, "c": 0.364, "β": 0.08}, "volume_above_measured_percent": 8.8}, {"method": "optB86b-vdW", "program": "VASP 6.6.1", "values": {"volume": 37.49, "a": 7.134, "b": 6.957, "c": 13.329, "β": 114.95}, "minus_measured": {"volume": 0.1, "a": -0.022, "b": 0.04, "c": -0.026, "β": -0.22}, "volume_above_measured_percent": 0.3}, {"method": "optB88-vdW", "program": "VASP 6.6.1", "values": {"volume": 37.81, "a": 7.165, "b": 6.976, "c": 13.366, "β": 115.1}, "minus_measured": {"volume": 0.42, "a": 0.009, "b": 0.059, "c": 0.011, "β": -0.07}, "volume_above_measured_percent": 1.1}, {"method": "PBE+D3", "program": "our DFT code", "values": {"volume": 36.84, "a": 7.097, "b": 6.926, "c": 13.257, "β": 115.24}, "minus_measured": {"volume": -0.55, "a": -0.059, "b": 0.009, "c": -0.098, "β": 0.07}, "volume_above_measured_percent": -1.5, "vCPU_hours": 0.25, "longest_run": "Our DFT code, PBE+D3 single point (16 atoms, 18 k-points, spin-polarised): 37 s on 4 vCPUs (Intel Xeon)"}, {"method": "rev-vdW-DF2", "program": "VASP 6.6.1", "values": {"volume": 37.78, "a": 7.168, "b": 6.966, "c": 13.371, "β": 115.14}, "minus_measured": {"volume": 0.39, "a": 0.012, "b": 0.049, "c": 0.016, "β": -0.03}, "volume_above_measured_percent": 1.0}, {"method": "revPBE+D3", "program": "our DFT code", "values": {"volume": 36.54, "a": 7.078, "b": 6.909, "c": 13.235, "β": 115.39}, "minus_measured": {"volume": -0.85, "a": -0.078, "b": -0.008, "c": -0.12, "β": 0.22}, "volume_above_measured_percent": -2.3, "vCPU_hours": 0.25, "longest_run": "Our DFT code, revPBE+D3 single point (16 atoms, 18 k-points, spin-polarised): 38 s on 4 vCPUs (Intel Xeon)"}, {"method": "rVV10", "program": "VASP 6.6.1", "values": {"volume": 38.35, "a": 7.209, "b": 7.011, "c": 13.434, "β": 115.34}, "minus_measured": {"volume": 0.96, "a": 0.053, "b": 0.094, "c": 0.079, "β": 0.17}, "volume_above_measured_percent": 2.6}, {"method": "vdW-DF-cx", "program": "VASP 6.6.1", "values": {"volume": 37.63, "a": 7.133, "b": 6.968, "c": 13.339, "β": 114.74}, "minus_measured": {"volume": 0.24, "a": -0.023, "b": 0.051, "c": -0.016, "β": -0.43}, "volume_above_measured_percent": 0.6}, {"method": "vdW-DF2", "program": "VASP 6.6.1", "values": {"volume": 41.01, "a": 7.404, "b": 7.147, "c": 13.747, "β": 115.56}, "minus_measured": {"volume": 3.62, "a": 0.248, "b": 0.23, "c": 0.392, "β": 0.39}, "volume_above_measured_percent": 9.7}, {"method": "vdW-DF3-opt2", "program": "VASP 6.6.1", "values": {"volume": 37.37, "a": 7.143, "b": 6.941, "c": 13.327, "β": 115.19}, "minus_measured": {"volume": -0.02, "a": -0.013, "b": 0.024, "c": -0.028, "β": 0.02}, "volume_above_measured_percent": -0.1}], "meta-GGAs": [{"method": "LAK", "program": "VASP 6.6.1", "values": {"volume": 39.59, "a": 7.341, "b": 7.032, "c": 13.629, "β": 115.79}, "minus_measured": {"volume": 2.2, "a": 0.185, "b": 0.115, "c": 0.274, "β": 0.62}, "volume_above_measured_percent": 5.9}, {"method": "MS2", "program": "VASP 6.6.1", "values": {"volume": 38.49, "a": 7.263, "b": 6.961, "c": 13.498, "β": 115.54}, "minus_measured": {"volume": 1.1, "a": 0.107, "b": 0.044, "c": 0.143, "β": 0.37}, "volume_above_measured_percent": 2.9}, {"method": "revTPSS", "program": "VASP 6.6.1", "values": {"volume": 38.81, "a": 7.235, "b": 7.002, "c": 13.501, "β": 114.77}, "minus_measured": {"volume": 1.42, "a": 0.079, "b": 0.085, "c": 0.146, "β": -0.4}, "volume_above_measured_percent": 3.8}, {"method": "r²SCAN", "program": "our DFT code", "values": {"volume": 38.58, "a": 7.229, "b": 6.991, "c": 13.477, "β": 115.01}, "minus_measured": {"volume": 1.19, "a": 0.073, "b": 0.074, "c": 0.122, "β": -0.16}, "volume_above_measured_percent": 3.2, "vCPU_hours": 0.3, "longest_run": "Our DFT code, r²SCAN single point (16 atoms, 18 k-points, spin-polarised): 45 s on 4 vCPUs (Intel Xeon)"}, {"method": "r²SCAN", "program": "VASP 6.6.1", "values": {"volume": 38.45, "a": 7.222, "b": 6.984, "c": 13.462, "β": 115.05}, "minus_measured": {"volume": 1.06, "a": 0.066, "b": 0.067, "c": 0.107, "β": -0.12}, "volume_above_measured_percent": 2.8}, {"method": "r²SCAN", "program": "ABINIT 10.8.3", "values": {"volume": 38.67, "a": 7.231, "b": 6.997, "c": 13.485, "β": 114.93}, "minus_measured": {"volume": 1.28, "a": 0.075, "b": 0.08, "c": 0.13, "β": -0.24}, "volume_above_measured_percent": 3.4}, {"method": "r²SCAN+D3", "program": "our DFT code", "values": {"volume": 37.26, "a": 7.135, "b": 6.921, "c": 13.325, "β": 115.06}, "minus_measured": {"volume": -0.13, "a": -0.021, "b": 0.004, "c": -0.03, "β": -0.11}, "volume_above_measured_percent": -0.4, "vCPU_hours": 0.28, "longest_run": "Our DFT code, r²SCAN+D3 single point (16 atoms, 18 k-points, spin-polarised): 41 s on 4 vCPUs (Intel Xeon)"}, {"method": "r²SCAN+D4", "program": "our DFT code", "values": {"volume": 37.92, "a": 7.182, "b": 6.958, "c": 13.4, "β": 115.02}, "minus_measured": {"volume": 0.53, "a": 0.026, "b": 0.041, "c": 0.045, "β": -0.15}, "volume_above_measured_percent": 1.4, "vCPU_hours": 0.29, "longest_run": "Our DFT code, r²SCAN+D4 single point (16 atoms, 18 k-points, spin-polarised): 41 s on 4 vCPUs (Intel Xeon)"}, {"method": "r²SCAN+rVV10", "program": "our DFT code", "values": {"volume": 37.47, "a": 7.149, "b": 6.932, "c": 13.352, "β": 115.02}, "minus_measured": {"volume": 0.08, "a": -0.007, "b": 0.015, "c": -0.003, "β": -0.15}, "volume_above_measured_percent": 0.2, "vCPU_hours": 0.34, "longest_run": "Our DFT code, r²SCAN+rVV10 single point (16 atoms, 24 k-points): 21 s on 4 vCPUs (Intel Xeon)"}, {"method": "r²SCAN-L", "program": "VASP 6.6.1", "values": {"volume": 38.13, "a": 7.203, "b": 6.964, "c": 13.42, "β": 115}, "minus_measured": {"volume": 0.74, "a": 0.047, "b": 0.047, "c": 0.065, "β": -0.17}, "volume_above_measured_percent": 2.0}, {"method": "SCAN", "program": "VASP 6.6.1", "values": {"volume": 38.1, "a": 7.19, "b": 6.971, "c": 13.413, "β": 114.93}, "minus_measured": {"volume": 0.71, "a": 0.034, "b": 0.054, "c": 0.058, "β": -0.24}, "volume_above_measured_percent": 1.9}], "hybrid functionals": [{"method": "B3LYP", "program": "our DFT code", "values": {"volume": 40.76, "a": 7.416, "b": 7.089, "c": 13.735, "β": 115.42}, "minus_measured": {"volume": 3.37, "a": 0.26, "b": 0.172, "c": 0.38, "β": 0.25}, "volume_above_measured_percent": 9.0, "vCPU_hours": 1.4, "longest_run": "Our DFT code, B3LYP relaxation (16 atoms, 18 k-points, 6 steps): 70 s on 32 vCPUs (AMD EPYC)"}, {"method": "HSE06", "program": "our DFT code", "values": {"volume": 38.83, "a": 7.274, "b": 6.986, "c": 13.519, "β": 115.25}, "minus_measured": {"volume": 1.44, "a": 0.118, "b": 0.069, "c": 0.164, "β": 0.08}, "volume_above_measured_percent": 3.9, "vCPU_hours": 0.93, "longest_run": "Our DFT code, r²SCAN single point (16 atoms, 18 k-points, spin-polarised): 45 s on 4 vCPUs (Intel Xeon)"}, {"method": "HSE06", "program": "VASP 6.6.1", "values": {"volume": 38.82, "a": 7.277, "b": 6.994, "c": 13.526, "β": 115.53}, "minus_measured": {"volume": 1.43, "a": 0.121, "b": 0.077, "c": 0.171, "β": 0.36}, "volume_above_measured_percent": 3.8}, {"method": "HSE06+D3", "program": "our DFT code", "values": {"volume": 35.02, "a": 7.005, "b": 6.778, "c": 13.079, "β": 115.53}, "minus_measured": {"volume": -2.37, "a": -0.151, "b": -0.139, "c": -0.276, "β": 0.36}, "volume_above_measured_percent": -6.3, "vCPU_hours": 1.0, "longest_run": "Our DFT code, HSE06+D3 relaxation (16 atoms, 18 k-points, 6 steps): 42 s on 32 vCPUs (AMD EPYC)"}, {"method": "HSEsol", "program": "our DFT code", "values": {"volume": 37.26, "a": 7.165, "b": 6.897, "c": 13.336, "β": 115.23}, "minus_measured": {"volume": -0.13, "a": 0.009, "b": -0.02, "c": -0.019, "β": 0.06}, "volume_above_measured_percent": -0.4, "vCPU_hours": 4.6, "longest_run": "Our DFT code, HSEsol relaxation (16 atoms, 18 k-points, 6 steps): 6.1 min on 32 vCPUs (AMD EPYC)"}, {"method": "PBE0", "program": "our DFT code", "values": {"volume": 38.74, "a": 7.273, "b": 6.972, "c": 13.518, "β": 115.28}, "minus_measured": {"volume": 1.35, "a": 0.117, "b": 0.055, "c": 0.163, "β": 0.11}, "volume_above_measured_percent": 3.6, "vCPU_hours": 1.2, "longest_run": "Our DFT code, PBE0 relaxation (16 atoms, 18 k-points, 4 steps): 58 s on 32 vCPUs (AMD EPYC)"}, {"method": "r²SCAN0", "program": "our DFT code", "values": {"volume": 38.13, "a": 7.23, "b": 6.931, "c": 13.458, "β": 115.24}, "minus_measured": {"volume": 0.74, "a": 0.074, "b": 0.014, "c": 0.103, "β": 0.07}, "volume_above_measured_percent": 2.0, "vCPU_hours": 1.2, "longest_run": "Our DFT code, r²SCAN0 relaxation (16 atoms, 18 k-points, 6 steps): 61 s on 32 vCPUs (AMD EPYC)"}, {"method": "r²SCANh", "program": "our DFT code", "values": {"volume": 38.39, "a": 7.233, "b": 6.964, "c": 13.472, "β": 115.17}, "minus_measured": {"volume": 1.0, "a": 0.077, "b": 0.047, "c": 0.117, "β": 0.0}, "volume_above_measured_percent": 2.7, "vCPU_hours": 1.2, "longest_run": "Our DFT code, r²SCANh relaxation (16 atoms, 18 k-points, 5 steps): 64 s on 32 vCPUs (AMD EPYC)"}]}, "without_a_value": [{"methods": ["OFR2 in VASP"], "why": "Our set-up doesn't run it."}]}